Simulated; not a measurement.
{"formula": "SbSeI", "space_group": "Pnma", "property": "optical phonons", "units": {"highest phonon at Γ without LO–TO splitting": "cm⁻¹"}, "notes": ["A measured frequency includes anharmonicity, which a harmonic one leaves out, and a mode that the measurement doesn't see can lie higher.", "The starting structure is a measured one from the Crystallography Open Database, with 12 atoms in the primitive cell.", "A method without structure_from relaxed the crystal itself. Its time sums all of its runs on this crystal, with any search of magnetic orders. A method with structure_from starts from that ground state, whose runs its time leaves out, and so does one with relaxed_again_from, which then relaxes the crystal by its own method. Runs on elements and free atoms, which many crystals share, are mostly left out too. Machines differ, so like runs' times can differ severalfold. K-points are counted before symmetry."], "notes_on_several_methods": [{"methods": ["B3LYP", "HSE06", "HSE06+D3", "HSEsol", "PBE0", "r²SCAN0", "r²SCANh"], "note": "The force constants come from a coarser k-mesh than usual, and are corrected by the change that r²SCAN shows between the two."}], "caution": "Some of these results are doubtful; see the notes after them.", "measured": [{"quantity": "highest zone-centre phonon that isn't an LO mode", "value": 206, "conditions": "by Raman scattering, on a film", "source": "Caño et al., Small, 2025"}], "calculated": {"learned potentials": [{"method": "PET-MAD, harmonic, on a structure that the potential relaxed and DFT didn't", "program": "the learned potential PET-MAD", "relaxed_again_from": "r²SCAN+rVV10", "calculation": "harmonic phonons in a learned potential", "notes": ["PET-MAD learned no dispersion forces, so the low modes that move whole layers, chains or molecules are unsure."], "values": {"highest phonon at Γ without LO–TO splitting": 213}, "minus_measured": {"highest phonon at Γ without LO–TO splitting": 7}, "vCPU_hours": 0.054, "longest_run": "phonopy, phonon spectrum and thermal properties from given force constants (12 atoms): 1 s on 4 vCPUs (AMD EPYC)"}, {"method": "PET-OMAD, harmonic, on a structure that the potential relaxed and DFT didn't", "program": "the learned potential PET-OMAD", "relaxed_again_from": "r²SCAN+rVV10", "calculation": "harmonic phonons in a learned potential", "notes": ["PET-OMAD learned no dispersion forces, so the low modes that move whole layers, chains or molecules are unsure."], "caution": "Some of these results are doubtful; see the notes after them.", "values": {"highest phonon at Γ without LO–TO splitting": 200}, "minus_measured": {"highest phonon at Γ without LO–TO splitting": -6}, "vCPU_hours": 0.048, "longest_run": "phonopy, phonon spectrum and thermal properties from given force constants (12 atoms): 2 s on 4 vCPUs (AMD EPYC)", "notes_on_the_results": {"notes": ["The mode of 6 cm⁻¹ at q = (1/2, 0, 1/2) is within the calculation's noise of zero, and so might be imaginary."]}}, {"method": "PET-OMat, harmonic, on a structure that the potential relaxed and DFT didn't", "program": "the learned potential PET-OMat", "relaxed_again_from": "r²SCAN+rVV10", "calculation": "harmonic phonons in a learned potential", "notes": ["PET-OMat learned no dispersion forces, so the low modes that move whole layers, chains or molecules are unsure."], "caution": "Some of these results are doubtful; see the notes after them.", "values": {"highest phonon at Γ without LO–TO splitting": 211}, "minus_measured": {"highest phonon at Γ without LO–TO splitting": 5}, "vCPU_hours": 0.046, "longest_run": "phonopy, phonon spectrum and thermal properties from given force constants (12 atoms): 1 s on 4 vCPUs (AMD EPYC)", "notes_on_the_results": {"notes": ["Stability: not settled.", "With every imaginary mode, which is 0.3% of all, taken as a real one of the same size, the sums over the zone give a mean frequency of 95 cm⁻¹, a zero-point energy of 17.6 meV per atom, and at 298 K an entropy of 50.3 and a heat capacity of 24.4 J/(K·mol of atoms)."]}}], "the local density approximation": [{"method": "LDA", "program": "our DFT code", "structure_from": "LDA", "calculation": "lattice dynamics at Γ", "values": {"highest phonon at Γ without LO–TO splitting": 208}, "minus_measured": {"highest phonon at Γ without LO–TO splitting": 2}, "vCPU_hours": 1.8, "longest_run": "Our DFT code, LDA DFPT Γ-point phonons with their ground state (12 atoms, 280 k-points): 4.8 min on 16 vCPUs (AMD EPYC)"}], "GGAs": [{"method": "AM05", "program": "VASP 6.6.1", "structure_from": "AM05", "calculation": "lattice dynamics at Γ", "caution": "Some of these results are doubtful; see the notes after them.", "values": {"highest phonon at Γ without LO–TO splitting": 215}, "minus_measured": {"highest phonon at Γ without LO–TO splitting": 9}}, {"method": "BLYP", "program": "our DFT code", "structure_from": "BLYP", "calculation": "lattice dynamics at Γ", "caution": "Some of these results are doubtful; see the notes after them.", "values": {"highest phonon at Γ without LO–TO splitting": 213}, "minus_measured": {"highest phonon at Γ without LO–TO splitting": 7}, "vCPU_hours": 2.0, "longest_run": "Our DFT code, BLYP DFPT Γ-point phonons with their ground state (12 atoms, 144 k-points): 3.9 min on 16 vCPUs (AMD EPYC)"}, {"method": "PBE", "program": "our DFT code", "structure_from": "PBE", "calculation": "lattice dynamics at Γ", "caution": "Some of these results are doubtful; see the notes after them.", "values": {"highest phonon at Γ without LO–TO splitting": 211}, "minus_measured": {"highest phonon at Γ without LO–TO splitting": 5}, "vCPU_hours": 2.7, "longest_run": "Our DFT code, PBE DFPT Γ-point phonons with their ground state (12 atoms, 216 k-points): 8.3 min on 16 vCPUs (Intel Xeon)"}, {"method": "PBEsol", "program": "our DFT code", "structure_from": "PBEsol", "calculation": "lattice dynamics at Γ", "values": {"highest phonon at Γ without LO–TO splitting": 207}, "minus_measured": {"highest phonon at Γ without LO–TO splitting": 1}, "vCPU_hours": 1.7, "longest_run": "Our DFT code, PBEsol DFPT Γ-point phonons with their ground state (12 atoms, 240 k-points): 4.8 min on 16 vCPUs (AMD EPYC)"}, {"method": "PBEsol, harmonic, on the crystal relaxed again in that", "program": "our DFT code", "relaxed_again_from": "r²SCAN+rVV10", "calculation": "harmonic phonons", "values": {"highest phonon at Γ without LO–TO splitting": 207}, "minus_measured": {"highest phonon at Γ without LO–TO splitting": 1}, "vCPU_hours": 14, "longest_run": "Our DFT code, PBEsol single point (96 atoms, 12 k-points): 10 min on 16 vCPUs (Intel Xeon)", "notes_on_the_results": {"notes": ["The crystal was first relaxed again in that method, from 32.00 to 30.85 Å³ per atom. That method has no dispersion forces, so the low modes that move whole layers, chains or molecules are unsure."]}}, {"method": "revPBE", "program": "our DFT code", "structure_from": "revPBE", "calculation": "lattice dynamics at Γ", "caution": "Some of these results are doubtful; see the notes after them.", "values": {"highest phonon at Γ without LO–TO splitting": 228}, "minus_measured": {"highest phonon at Γ without LO–TO splitting": 22}, "vCPU_hours": 1.1, "longest_run": "Our DFT code, revPBE DFPT Γ-point phonons with their ground state (12 atoms, 32 k-points): 4.0 min on 16 vCPUs (AMD EPYC)"}, {"method": "RPBE", "program": "our DFT code", "structure_from": "RPBE", "calculation": "lattice dynamics at Γ", "caution": "Some of these results are doubtful; see the notes after them.", "values": {"highest phonon at Γ without LO–TO splitting": 227}, "minus_measured": {"highest phonon at Γ without LO–TO splitting": 21}, "vCPU_hours": 1.1, "longest_run": "Our DFT code, RPBE DFPT Γ-point phonons with their ground state (12 atoms, 32 k-points): 4.0 min on 16 vCPUs (AMD EPYC)"}], "GGAs with dispersion forces": [{"method": "BEEF-vdW", "program": "VASP 6.6.1", "structure_from": "BEEF-vdW", "calculation": "lattice dynamics at Γ", "caution": "Some of these results are doubtful; see the notes after them.", "values": {"highest phonon at Γ without LO–TO splitting": 210}, "minus_measured": {"highest phonon at Γ without LO–TO splitting": 4}}, {"method": "optB86b-vdW", "program": "VASP 6.6.1", "structure_from": "optB86b-vdW", "calculation": "lattice dynamics at Γ", "values": {"highest phonon at Γ without LO–TO splitting": 203}, "minus_measured": {"highest phonon at Γ without LO–TO splitting": -3}}, {"method": "optB88-vdW", "program": "VASP 6.6.1", "structure_from": "optB88-vdW", "calculation": "lattice dynamics at Γ", "values": {"highest phonon at Γ without LO–TO splitting": 201}, "minus_measured": {"highest phonon at Γ without LO–TO splitting": -5}}, {"method": "PBE+D3", "program": "our DFT code", "structure_from": "PBE+D3", "calculation": "lattice dynamics at Γ", "values": {"highest phonon at Γ without LO–TO splitting": 206}, "minus_measured": {"highest phonon at Γ without LO–TO splitting": 0}, "vCPU_hours": 1.5, "longest_run": "Our DFT code, PBE+D3 DFPT Γ-point phonons with their ground state (12 atoms, 240 k-points): 3.9 min on 16 vCPUs (AMD EPYC)"}, {"method": "rev-vdW-DF2", "program": "VASP 6.6.1", "structure_from": "rev-vdW-DF2", "calculation": "lattice dynamics at Γ", "values": {"highest phonon at Γ without LO–TO splitting": 202}, "minus_measured": {"highest phonon at Γ without LO–TO splitting": -4}}, {"method": "revPBE+D3", "program": "our DFT code", "structure_from": "revPBE+D3", "calculation": "lattice dynamics at Γ", "values": {"highest phonon at Γ without LO–TO splitting": 208}, "minus_measured": {"highest phonon at Γ without LO–TO splitting": 2}, "vCPU_hours": 1.3, "longest_run": "Our DFT code, revPBE+D3 DFPT Γ-point phonons with their ground state (12 atoms, 240 k-points): 2.9 min on 16 vCPUs (AMD EPYC)"}, {"method": "rVV10", "program": "VASP 6.6.1", "structure_from": "rVV10", "calculation": "lattice dynamics at Γ", "values": {"highest phonon at Γ without LO–TO splitting": 195}, "minus_measured": {"highest phonon at Γ without LO–TO splitting": -11}}, {"method": "vdW-DF-cx", "program": "VASP 6.6.1", "structure_from": "vdW-DF-cx", "calculation": "lattice dynamics at Γ", "values": {"highest phonon at Γ without LO–TO splitting": 204}, "minus_measured": {"highest phonon at Γ without LO–TO splitting": -2}}, {"method": "vdW-DF2", "program": "VASP 6.6.1", "structure_from": "vdW-DF2", "calculation": "lattice dynamics at Γ", "caution": "Some of these results are doubtful; see the notes after them.", "values": {"highest phonon at Γ without LO–TO splitting": 189}, "minus_measured": {"highest phonon at Γ without LO–TO splitting": -17}}, {"method": "vdW-DF3-opt2", "program": "VASP 6.6.1", "structure_from": "vdW-DF3-opt2", "calculation": "lattice dynamics at Γ", "values": {"highest phonon at Γ without LO–TO splitting": 202}, "minus_measured": {"highest phonon at Γ without LO–TO splitting": -4}}], "meta-GGAs": [{"method": "LAK", "program": "VASP 6.6.1", "structure_from": "LAK", "calculation": "lattice dynamics at Γ", "notes": ["An imaginary frequency means that in LAK the crystal would distort along that vibration."], "values": {"highest phonon at Γ without LO–TO splitting": 220}, "minus_measured": {"highest phonon at Γ without LO–TO splitting": 14}}, {"method": "MS2", "program": "VASP 6.6.1", "structure_from": "MS2", "calculation": "lattice dynamics at Γ", "values": {"highest phonon at Γ without LO–TO splitting": 216}, "minus_measured": {"highest phonon at Γ without LO–TO splitting": 10}}, {"method": "OFR2", "program": "VASP 6.6.1", "structure_from": "OFR2", "calculation": "lattice dynamics at Γ", "values": {"highest phonon at Γ without LO–TO splitting": 214}, "minus_measured": {"highest phonon at Γ without LO–TO splitting": 8}}, {"method": "r²SCAN", "program": "our DFT code", "structure_from": "r²SCAN", "calculation": "lattice dynamics at Γ", "caution": "Some of these results are doubtful; see the notes after them.", "values": {"highest phonon at Γ without LO–TO splitting": 222}, "minus_measured": {"highest phonon at Γ without LO–TO splitting": 16}, "vCPU_hours": 0.87, "longest_run": "Our DFT code, r²SCAN DFPT Γ-point phonons with their ground state (12 atoms, 40 k-points): 3.3 min on 16 vCPUs (AMD EPYC)"}, {"method": "r²SCAN+D3", "program": "our DFT code", "structure_from": "r²SCAN+D3", "calculation": "lattice dynamics at Γ", "values": {"highest phonon at Γ without LO–TO splitting": 220}, "minus_measured": {"highest phonon at Γ without LO–TO splitting": 14}, "vCPU_hours": 0.57, "longest_run": "Our DFT code, r²SCAN+D3 DFPT Γ-point phonons with their ground state (12 atoms, 40 k-points): 2.1 min on 16 vCPUs (AMD EPYC)"}, {"method": "r²SCAN+D4", "program": "our DFT code", "structure_from": "r²SCAN+D4", "calculation": "lattice dynamics at Γ", "values": {"highest phonon at Γ without LO–TO splitting": 221}, "minus_measured": {"highest phonon at Γ without LO–TO splitting": 15}, "vCPU_hours": 0.33, "longest_run": "Our DFT code, r²SCAN+D4 finite-difference Γ-point phonons with their ground state (12 atoms, 40 k-points): 74 s on 16 vCPUs (AMD EPYC)"}, {"method": "r²SCAN+rVV10", "program": "our DFT code", "structure_from": "r²SCAN+rVV10", "calculation": "lattice dynamics at Γ", "values": {"highest phonon at Γ without LO–TO splitting": 219}, "minus_measured": {"highest phonon at Γ without LO–TO splitting": 13}, "vCPU_hours": 1.0, "longest_run": "Our DFT code, r²SCAN+rVV10 finite-difference Γ-point phonons with their ground state (12 atoms, 40 k-points): 3.9 min on 16 vCPUs (AMD EPYC)"}, {"method": "r²SCAN+rVV10, harmonic", "program": "our DFT code", "structure_from": "r²SCAN+rVV10", "calculation": "harmonic phonons", "values": {"highest phonon at Γ without LO–TO splitting": 218}, "minus_measured": {"highest phonon at Γ without LO–TO splitting": 12}, "vCPU_hours": 36, "longest_run": "Our DFT code, r²SCAN+rVV10 single point (72 atoms, 12 k-points): 9.2 min on 16 vCPUs (AMD EPYC)"}, {"method": "r²SCAN-L", "program": "VASP 6.6.1", "structure_from": "r²SCAN-L", "calculation": "lattice dynamics at Γ", "caution": "Some of these results are doubtful; see the notes after them.", "values": {"highest phonon at Γ without LO–TO splitting": 215}, "minus_measured": {"highest phonon at Γ without LO–TO splitting": 9}}, {"method": "SCAN", "program": "VASP 6.6.1", "structure_from": "SCAN", "calculation": "lattice dynamics at Γ", "caution": "Some of these results are doubtful; see the notes after them.", "values": {"highest phonon at Γ without LO–TO splitting": 214}, "minus_measured": {"highest phonon at Γ without LO–TO splitting": 8}}], "hybrid functionals": [{"method": "B3LYP", "program": "our DFT code", "structure_from": "B3LYP", "calculation": "lattice dynamics at Γ", "notes": ["An imaginary frequency means that in B3LYP the crystal would distort along that vibration."], "caution": "Some of these results are doubtful; see the notes after them.", "values": {"highest phonon at Γ without LO–TO splitting": 227}, "minus_measured": {"highest phonon at Γ without LO–TO splitting": 21}, "vCPU_hours": 9.6, "longest_run": "Our DFT code, B3LYP DFPT Γ-point phonons with their ground state (12 atoms, 8 k-points): 16 min on 32 vCPUs (AMD EPYC)"}, {"method": "HSE06", "program": "our DFT code", "structure_from": "HSE06", "calculation": "lattice dynamics at Γ", "caution": "Some of these results are doubtful; see the notes after them.", "values": {"highest phonon at Γ without LO–TO splitting": 231}, "minus_measured": {"highest phonon at Γ without LO–TO splitting": 25}, "vCPU_hours": 3.5, "longest_run": "Our DFT code, HSE06 DFPT Γ-point phonons with their ground state (12 atoms, 8 k-points): 9.4 min on 16 vCPUs (AMD EPYC)"}, {"method": "HSE06+D3", "program": "our DFT code", "structure_from": "HSE06+D3", "calculation": "lattice dynamics at Γ", "values": {"highest phonon at Γ without LO–TO splitting": 224}, "minus_measured": {"highest phonon at Γ without LO–TO splitting": 18}, "vCPU_hours": 3.8, "longest_run": "Our DFT code, HSE06+D3 DFPT Γ-point phonons with their ground state (12 atoms, 12 k-points): 11 min on 16 vCPUs (AMD EPYC)"}, {"method": "HSEsol", "program": "our DFT code", "structure_from": "HSEsol", "calculation": "lattice dynamics at Γ", "values": {"highest phonon at Γ without LO–TO splitting": 227}, "minus_measured": {"highest phonon at Γ without LO–TO splitting": 21}, "vCPU_hours": 4.0, "longest_run": "Our DFT code, HSEsol DFPT Γ-point phonons with their ground state (12 atoms, 12 k-points): 12 min on 16 vCPUs (AMD EPYC)"}, {"method": "PBE0", "program": "our DFT code", "structure_from": "PBE0", "calculation": "lattice dynamics at Γ", "caution": "Some of these results are doubtful; see the notes after them.", "values": {"highest phonon at Γ without LO–TO splitting": 232}, "minus_measured": {"highest phonon at Γ without LO–TO splitting": 26}, "vCPU_hours": 4.0, "longest_run": "Our DFT code, PBE0 DFPT Γ-point phonons with their ground state (12 atoms, 8 k-points): 12 min on 16 vCPUs (Intel Xeon)"}, {"method": "r²SCAN0", "program": "our DFT code", "structure_from": "r²SCAN0", "calculation": "lattice dynamics at Γ", "values": {"highest phonon at Γ without LO–TO splitting": 237}, "minus_measured": {"highest phonon at Γ without LO–TO splitting": 31}, "vCPU_hours": 3.2, "longest_run": "Our DFT code, r²SCAN0 DFPT Γ-point phonons with their ground state (12 atoms, 8 k-points): 8.9 min on 16 vCPUs (AMD EPYC)", "notes_on_the_results": {"notes": ["An imaginary frequency means that in r²SCAN0 the crystal would distort along that vibration."]}}, {"method": "r²SCANh", "program": "our DFT code", "structure_from": "r²SCANh", "calculation": "lattice dynamics at Γ", "caution": "Some of these results are doubtful; see the notes after them.", "values": {"highest phonon at Γ without LO–TO splitting": 228}, "minus_measured": {"highest phonon at Γ without LO–TO splitting": 22}, "vCPU_hours": 4.4, "longest_run": "Our DFT code, r²SCANh DFPT Γ-point phonons with their ground state (12 atoms, 8 k-points): 13 min on 16 vCPUs (Intel Xeon)"}]}, "notes_on_the_results": {"notes_on_several_methods": [{"methods": ["AM05", "BLYP", "revPBE", "RPBE", "B3LYP"], "note": "Its relaxation moved far from the starting structure, so its bonding may differ from the real crystal's."}, {"methods": ["AM05", "BLYP", "PBE", "revPBE", "RPBE", "BEEF-vdW", "vdW-DF2", "r²SCAN", "r²SCAN-L", "SCAN", "HSE06", "PBE0", "r²SCANh"], "note": "The lowest frequency is too near zero to tell whether the crystal would distort, since for such a vibration a real one under 20 cm⁻¹ can't be told from an imaginary one."}, {"methods": ["BLYP", "revPBE", "RPBE", "B3LYP"], "note": "Its layers, chains or molecules are all but unbound in this functional, so its volume probably depends on where the relaxation stopped."}]}}